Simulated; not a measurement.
{"formula": "CaF2", "space_group": "Fm-3m", "property": "sound and Debye temperature", "units": {"Debye temperature": "K"}, "notes": ["The starting structure is a measured one from the Crystallography Open Database, with 3 atoms in the primitive cell.", "A method without structure_from relaxed the crystal itself. Its time sums all of its runs on this crystal, with any search of magnetic orders. A method with structure_from starts from that ground state, whose runs its time leaves out, and so does one with relaxed_again_from, which then relaxes the crystal by its own method. Runs on elements and free atoms, which many crystals share, are mostly left out too. Machines differ, so like runs' times can differ severalfold. K-points are counted before symmetry."], "measured": [{"quantity": "Debye temperature", "value": 514, "conditions": "from the elastic constants, on a single crystal", "source": "Huffman and Norwood, Physical Review, 1960"}], "calculated": {"the local density approximation": [{"method": "LDA, from the elastic constants", "program": "our DFT code", "structure_from": "LDA", "calculation": "Christoffel's equation for sound", "values": {"Debye temperature": 528}, "minus_measured": {"Debye temperature": 14}, "vCPU_hours": 0.0067, "longest_run": "Our DFT code, LDA relaxation in a fixed cell for the elastic constants (3 atoms, 8×8×8 k-mesh, 3 steps): 3 s on 4 vCPUs (Intel Xeon)"}], "GGAs": [{"method": "AM05, from the elastic constants", "program": "VASP 6.6.1", "structure_from": "AM05", "calculation": "Christoffel's equation for sound", "values": {"Debye temperature": 490}, "minus_measured": {"Debye temperature": -24}}, {"method": "BLYP, from the elastic constants", "program": "our DFT code", "structure_from": "BLYP", "calculation": "Christoffel's equation for sound", "values": {"Debye temperature": 474}, "minus_measured": {"Debye temperature": -40}, "vCPU_hours": 0.018, "longest_run": "Our DFT code, BLYP relaxation in a fixed cell for the elastic constants (3 atoms, 432 k-points, 2 steps): 8 s on 4 vCPUs (Intel Xeon)"}, {"method": "PBE, from the elastic constants", "program": "our DFT code", "structure_from": "PBE", "calculation": "Christoffel's equation for sound", "values": {"Debye temperature": 478}, "minus_measured": {"Debye temperature": -36}, "vCPU_hours": 0.0044, "longest_run": "Our DFT code, PBE relaxation in a fixed cell for the elastic constants (3 atoms, 432 k-points, 3 steps): 2 s on 4 vCPUs (Intel Xeon)"}, {"method": "PBEsol, from the elastic constants", "program": "our DFT code", "structure_from": "PBEsol", "calculation": "Christoffel's equation for sound", "values": {"Debye temperature": 499}, "minus_measured": {"Debye temperature": -15}, "vCPU_hours": 0.0067, "longest_run": "Our DFT code, PBEsol relaxation in a fixed cell for the elastic constants (3 atoms, 432 k-points, 3 steps): 3 s on 4 vCPUs (Intel Xeon)"}, {"method": "revPBE, from the elastic constants", "program": "our DFT code", "structure_from": "revPBE", "calculation": "Christoffel's equation for sound", "values": {"Debye temperature": 451}, "minus_measured": {"Debye temperature": -63}, "vCPU_hours": 0.0089, "longest_run": "Our DFT code, revPBE relaxation in a fixed cell for the elastic constants (3 atoms, 432 k-points, 2 steps): 5 s on 4 vCPUs (Intel Xeon)"}, {"method": "RPBE, from the elastic constants", "program": "our DFT code", "structure_from": "RPBE", "calculation": "Christoffel's equation for sound", "values": {"Debye temperature": 444}, "minus_measured": {"Debye temperature": -70}, "vCPU_hours": 0.016, "longest_run": "Our DFT code, RPBE relaxation in a fixed cell for the elastic constants (3 atoms, 432 k-points, 2 steps): 9 s on 4 vCPUs (Intel Xeon)"}], "GGAs with dispersion forces": [{"method": "BEEF-vdW, from the elastic constants", "program": "VASP 6.6.1", "structure_from": "BEEF-vdW", "calculation": "Christoffel's equation for sound", "values": {"Debye temperature": 462}, "minus_measured": {"Debye temperature": -52}}, {"method": "optB86b-vdW, from the elastic constants", "program": "VASP 6.6.1", "structure_from": "optB86b-vdW", "calculation": "Christoffel's equation for sound", "values": {"Debye temperature": 497}, "minus_measured": {"Debye temperature": -17}}, {"method": "optB88-vdW, from the elastic constants", "program": "VASP 6.6.1", "structure_from": "optB88-vdW", "calculation": "Christoffel's equation for sound", "values": {"Debye temperature": 498}, "minus_measured": {"Debye temperature": -16}}, {"method": "PBE+D3, from the elastic constants", "program": "our DFT code", "structure_from": "PBE+D3", "calculation": "Christoffel's equation for sound", "values": {"Debye temperature": 488}, "minus_measured": {"Debye temperature": -26}, "vCPU_hours": 0.0044, "longest_run": "Our DFT code, PBE+D3 relaxation in a fixed cell for the elastic constants (3 atoms, 432 k-points, 3 steps): 2 s on 4 vCPUs (Intel Xeon)"}, {"method": "rev-vdW-DF2, from the elastic constants", "program": "VASP 6.6.1", "structure_from": "rev-vdW-DF2", "calculation": "Christoffel's equation for sound", "values": {"Debye temperature": 496}, "minus_measured": {"Debye temperature": -18}}, {"method": "revPBE+D3, from the elastic constants", "program": "our DFT code", "structure_from": "revPBE+D3", "calculation": "Christoffel's equation for sound", "values": {"Debye temperature": 475}, "minus_measured": {"Debye temperature": -39}, "vCPU_hours": 0.022, "longest_run": "Our DFT code, revPBE+D3 relaxation in a fixed cell for the elastic constants (3 atoms, 432 k-points, 3 steps): 11 s on 4 vCPUs (Intel Xeon)"}, {"method": "rVV10, from the elastic constants", "program": "VASP 6.6.1", "structure_from": "rVV10", "calculation": "Christoffel's equation for sound", "values": {"Debye temperature": 496}, "minus_measured": {"Debye temperature": -18}}, {"method": "vdW-DF-cx, from the elastic constants", "program": "VASP 6.6.1", "structure_from": "vdW-DF-cx", "calculation": "Christoffel's equation for sound", "values": {"Debye temperature": 496}, "minus_measured": {"Debye temperature": -18}}, {"method": "vdW-DF2, from the elastic constants", "program": "VASP 6.6.1", "structure_from": "vdW-DF2", "calculation": "Christoffel's equation for sound", "values": {"Debye temperature": 487}, "minus_measured": {"Debye temperature": -27}}, {"method": "vdW-DF3-opt2, from the elastic constants", "program": "VASP 6.6.1", "structure_from": "vdW-DF3-opt2", "calculation": "Christoffel's equation for sound", "values": {"Debye temperature": 501}, "minus_measured": {"Debye temperature": -13}}], "meta-GGAs": [{"method": "LAK, from the elastic constants", "program": "VASP 6.6.1", "structure_from": "LAK", "calculation": "Christoffel's equation for sound", "values": {"Debye temperature": 524}, "minus_measured": {"Debye temperature": 10}}, {"method": "MS2, from the elastic constants", "program": "VASP 6.6.1", "structure_from": "MS2", "calculation": "Christoffel's equation for sound", "values": {"Debye temperature": 507}, "minus_measured": {"Debye temperature": -7}}, {"method": "OFR2, from the elastic constants", "program": "VASP 6.6.1", "structure_from": "OFR2", "calculation": "Christoffel's equation for sound", "values": {"Debye temperature": 513}, "minus_measured": {"Debye temperature": -1}}, {"method": "revTPSS, from the elastic constants", "program": "VASP 6.6.1", "structure_from": "revTPSS", "calculation": "Christoffel's equation for sound", "values": {"Debye temperature": 500}, "minus_measured": {"Debye temperature": -14}}, {"method": "r²SCAN+D3, from the elastic constants", "program": "our DFT code", "structure_from": "r²SCAN+D3", "calculation": "Christoffel's equation for sound", "values": {"Debye temperature": 520}, "minus_measured": {"Debye temperature": 6}, "vCPU_hours": 0.048, "longest_run": "Our DFT code, r²SCAN+D3 relaxation in a fixed cell for the elastic constants (3 atoms, 432 k-points, 3 steps): 26 s on 4 vCPUs (Intel Xeon)"}, {"method": "r²SCAN+D4, from the elastic constants", "program": "our DFT code", "structure_from": "r²SCAN+D4", "calculation": "Christoffel's equation for sound", "values": {"Debye temperature": 517}, "minus_measured": {"Debye temperature": 3}, "vCPU_hours": 0.02, "longest_run": "Our DFT code, r²SCAN+D4 relaxation in a fixed cell for the elastic constants (3 atoms, 432 k-points, 3 steps): 9 s on 4 vCPUs (Intel Xeon)"}, {"method": "r²SCAN+rVV10, from the elastic constants", "program": "our DFT code", "structure_from": "r²SCAN+rVV10", "calculation": "Christoffel's equation for sound", "values": {"Debye temperature": 520}, "minus_measured": {"Debye temperature": 6}, "vCPU_hours": 0.073, "longest_run": "Our DFT code, r²SCAN+rVV10 relaxation in a fixed cell for the elastic constants (3 atoms, 432 k-points, 3 steps): 33 s on 4 vCPUs (Intel Xeon)"}, {"method": "r²SCAN, from the elastic constants", "program": "our DFT code", "structure_from": "r²SCAN", "calculation": "Christoffel's equation for sound", "values": {"Debye temperature": 514}, "minus_measured": {"Debye temperature": 0}, "vCPU_hours": 0.0067, "longest_run": "Our DFT code, r²SCAN relaxation in a fixed cell for the elastic constants (3 atoms, 432 k-points, 3 steps): 3 s on 4 vCPUs (AMD EPYC 9R45)"}, {"method": "r²SCAN, from the elastic constants", "program": "VASP 6.6.1", "structure_from": "r²SCAN", "calculation": "Christoffel's equation for sound", "values": {"Debye temperature": 516}, "minus_measured": {"Debye temperature": 2}}, {"method": "SCAN, from the elastic constants", "program": "VASP 6.6.1", "structure_from": "SCAN", "calculation": "Christoffel's equation for sound", "values": {"Debye temperature": 517}, "minus_measured": {"Debye temperature": 3}}], "hybrid functionals": [{"method": "B3LYP, from the polycrystal's moduli", "program": "our DFT code", "structure_from": "B3LYP", "calculation": "small strains in a hybrid", "notes": ["Our DFT code strained the relaxed crystal in B3LYP. Its stresses are corrected for a coarse k-mesh by runs of r²SCAN."], "values": {"Debye temperature": 502}, "minus_measured": {"Debye temperature": -12}, "vCPU_hours": 0.034, "longest_run": "Our DFT code, r²SCAN relaxation in a fixed cell for the elastic constants (3 atoms, 432 k-points, 3 steps): 7 s on 4 vCPUs (Intel Xeon)"}, {"method": "HSE06+D3, from the polycrystal's moduli", "program": "our DFT code", "structure_from": "HSE06+D3", "calculation": "small strains in HSE06", "notes": ["Our DFT code strained the relaxed crystal in HSE06+D3. Its stresses are corrected for a coarse k-mesh by runs of r²SCAN+rVV10."], "values": {"Debye temperature": 517}, "minus_measured": {"Debye temperature": 3}, "vCPU_hours": 0.11, "longest_run": "Our DFT code, r²SCAN+rVV10 relaxation in a fixed cell for the elastic constants (3 atoms, 432 k-points, 3 steps): 11 s on 4 vCPUs (Intel Xeon)"}, {"method": "HSE06, from the polycrystal's moduli", "program": "our DFT code", "structure_from": "HSE06", "calculation": "small strains in HSE06", "notes": ["Our DFT code strained the relaxed crystal in HSE06. Its stresses are corrected for a coarse k-mesh by runs of r²SCAN."], "values": {"Debye temperature": 505}, "minus_measured": {"Debye temperature": -9}, "vCPU_hours": 0.12, "longest_run": "Our DFT code, HSE06 relaxation in a fixed cell for the elastic constants (3 atoms, 4×4×4 k-mesh, 2 steps): 14 s on 16 vCPUs (Intel Xeon)"}, {"method": "HSEsol, from the polycrystal's moduli", "program": "our DFT code", "structure_from": "HSEsol", "calculation": "small strains in a hybrid", "notes": ["Our DFT code strained the relaxed crystal in HSEsol. Its stresses are corrected for a coarse k-mesh by runs of r²SCAN."], "values": {"Debye temperature": 521}, "minus_measured": {"Debye temperature": 7}, "vCPU_hours": 0.061, "longest_run": "Our DFT code, HSEsol relaxation in a fixed cell for the elastic constants (3 atoms, 4×4×4 k-mesh, 2 steps): 6 s on 16 vCPUs (AMD EPYC)"}, {"method": "PBE0, from the polycrystal's moduli", "program": "our DFT code", "structure_from": "PBE0", "calculation": "small strains in a hybrid", "notes": ["Our DFT code strained the relaxed crystal in PBE0. Its stresses are corrected for a coarse k-mesh by runs of r²SCAN."], "values": {"Debye temperature": 506}, "minus_measured": {"Debye temperature": -8}, "vCPU_hours": 0.053, "longest_run": "Our DFT code, PBE0 relaxation in a fixed cell for the elastic constants (3 atoms, 4×4×4 k-mesh, 2 steps): 5 s on 16 vCPUs (AMD EPYC)"}, {"method": "r²SCAN0, from the polycrystal's moduli", "program": "our DFT code", "structure_from": "r²SCAN0", "calculation": "small strains in a hybrid", "notes": ["Our DFT code strained the relaxed crystal in r²SCAN0. Its stresses are corrected for a coarse k-mesh by runs of r²SCAN."], "values": {"Debye temperature": 529}, "minus_measured": {"Debye temperature": 15}, "vCPU_hours": 0.074, "longest_run": "Our DFT code, r²SCAN0 relaxation in a fixed cell for the elastic constants (3 atoms, 4×4×4 k-mesh, 2 steps): 7 s on 16 vCPUs (AMD EPYC)"}, {"method": "r²SCANh, from the polycrystal's moduli", "program": "our DFT code", "structure_from": "r²SCANh", "calculation": "small strains in a hybrid", "notes": ["Our DFT code strained the relaxed crystal in r²SCANh. Its stresses are corrected for a coarse k-mesh by runs of r²SCAN."], "values": {"Debye temperature": 522}, "minus_measured": {"Debye temperature": 8}, "vCPU_hours": 0.043, "longest_run": "Our DFT code, r²SCANh relaxation in a fixed cell for the elastic constants (3 atoms, 4×4×4 k-mesh, 1 step): 4 s on 16 vCPUs (AMD EPYC)"}]}}